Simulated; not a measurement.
{"formula": "TiO2", "space_group": "P4_2/mnm", "property": "sound and Debye temperature", "units": {"longitudinal speed of sound": "km/s", "transverse speed of sound": "km/s", "Debye temperature": "K"}, "notes": ["The starting structure is a measured one from the Crystallography Open Database, with 6 atoms in the primitive cell.", "A method without structure_from relaxed the crystal itself. Its time sums all of its runs on this crystal, with any search of magnetic orders. A method with structure_from starts from that ground state, whose runs its time leaves out, and so does one with relaxed_again_from, which then relaxes the crystal by its own method. Runs on elements and free atoms, which many crystals share, are mostly left out too. Machines differ, so like runs' times can differ severalfold. K-points are counted before symmetry."], "measured": [{"quantity": "longitudinal speed of sound", "value": 9.26, "conditions": "from the elastic constants, on a single crystal", "source": "quoted by Kieffer, Reviews of Geophysics and Space Physics, 1979"}, {"quantity": "transverse speed of sound", "value": 5.14, "conditions": "from the elastic constants, on a single crystal", "source": "quoted by Kieffer, Reviews of Geophysics and Space Physics, 1979"}, {"quantity": "Debye temperature", "value": 781, "conditions": "from the speeds of sound, on a single crystal", "source": "assessed by Kieffer, Reviews of Geophysics and Space Physics, 1979"}], "calculated": {"hybrid functionals": [{"method": "B3LYP, from the polycrystal's moduli", "program": "dft", "structure_from": "B3LYP", "calculation": "small strains in a hybrid", "notes": ["The DFT code strained the relaxed crystal in B3LYP. Its stresses are corrected for a coarse k-mesh by runs of r²SCAN."], "values": {"Debye temperature": 819}, "minus_measured": {"Debye temperature": 38}, "vCPU_hours": 1.3, "longest_run": "B3LYP relaxation in a fixed cell for the elastic constants (6 atoms, 108 k-points, 3 steps): 2.1 min on 16 vCPUs (AMD EPYC)"}, {"method": "HSE06+D3, from the polycrystal's moduli", "program": "dft", "structure_from": "HSE06+D3", "calculation": "small strains in HSE06", "notes": ["The DFT code strained the relaxed crystal in HSE06+D3. Its stresses are corrected for a coarse k-mesh by runs of r²SCAN+rVV10."], "values": {"Debye temperature": 827}, "minus_measured": {"Debye temperature": 46}, "vCPU_hours": 1.7, "longest_run": "HSE06+D3 relaxation in a fixed cell for the elastic constants (6 atoms, 108 k-points, 5 steps): 2.4 min on 16 vCPUs (Intel Xeon)"}, {"method": "HSE06, from the polycrystal's moduli", "program": "dft", "structure_from": "HSE06", "calculation": "small strains in HSE06", "notes": ["The DFT code strained the relaxed crystal in HSE06. Its stresses are corrected for a coarse k-mesh by runs of r²SCAN."], "values": {"Debye temperature": 828}, "minus_measured": {"Debye temperature": 47}, "vCPU_hours": 1.5, "longest_run": "HSE06 relaxation in a fixed cell for the elastic constants (6 atoms, 108 k-points, 3 steps): 1.9 min on 16 vCPUs (Intel Xeon)"}, {"method": "HSEsol, from the polycrystal's moduli", "program": "dft", "structure_from": "HSEsol", "calculation": "small strains in a hybrid", "notes": ["The DFT code strained the relaxed crystal in HSEsol. Its stresses are corrected for a coarse k-mesh by runs of r²SCAN."], "values": {"Debye temperature": 833}, "minus_measured": {"Debye temperature": 52}, "vCPU_hours": 1.6, "longest_run": "HSEsol relaxation in a fixed cell for the elastic constants (6 atoms, 108 k-points, 5 steps): 1.7 min on 16 vCPUs (AMD EPYC)"}, {"method": "PBE0, from the polycrystal's moduli", "program": "dft", "structure_from": "PBE0", "calculation": "small strains in a hybrid", "notes": ["The DFT code strained the relaxed crystal in PBE0. Its stresses are corrected for a coarse k-mesh by runs of r²SCAN."], "values": {"Debye temperature": 829}, "minus_measured": {"Debye temperature": 48}, "vCPU_hours": 1.2, "longest_run": "PBE0 relaxation in a fixed cell for the elastic constants (6 atoms, 108 k-points, 3 steps): 62 s on 16 vCPUs (AMD EPYC)"}, {"method": "r²SCAN0, from the polycrystal's moduli", "program": "dft", "structure_from": "r²SCAN0", "calculation": "small strains in a hybrid", "notes": ["The DFT code strained the relaxed crystal in r²SCAN0. Its stresses are corrected for a coarse k-mesh by runs of r²SCAN."], "values": {"Debye temperature": 848}, "minus_measured": {"Debye temperature": 67}, "vCPU_hours": 1.5, "longest_run": "r²SCAN0 relaxation in a fixed cell for the elastic constants (6 atoms, 108 k-points, 3 steps): 79 s on 16 vCPUs (AMD EPYC)"}, {"method": "r²SCANh, from the polycrystal's moduli", "program": "dft", "structure_from": "r²SCANh", "calculation": "small strains in a hybrid", "notes": ["The DFT code strained the relaxed crystal in r²SCANh. Its stresses are corrected for a coarse k-mesh by runs of r²SCAN."], "values": {"Debye temperature": 824}, "minus_measured": {"Debye temperature": 43}, "vCPU_hours": 1.4, "longest_run": "r²SCANh relaxation in a fixed cell for the elastic constants (6 atoms, 108 k-points, 3 steps): 88 s on 16 vCPUs (AMD EPYC)"}]}}